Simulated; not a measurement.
{"formula": "VBO3", "space_group": "R-3c", "property": "magnetic order and moments", "units": {"net spin moment": "μB per formula unit"}, "notes": ["A real order can be non-collinear, or repeat over a longer distance than any of the few arrangements that are calculated.", "A measured moment includes the orbital part, which a calculation without spin–orbit coupling leaves out.", "The measured volume is a single paper's, mostly at room temperature, and other papers' can differ from it by 1 or 2%.", "A ground state's magnetic order is among collinear orders.", "A ground state's net spin moment is of the spins alone.", "A hybrid's magnetic order is among a few collinear orders from r²SCAN's search.", "The starting structure is a measured one from the Crystallography Open Database, with 10 atoms in the primitive cell.", "The ground states with a U are in r²SCAN+U (U = 1 eV on V) and PBE+U (U = 2.4 eV on V).", "Each ground state has the lowest of a few collinear magnetic orders, which needn't be the real crystal's.", "A method without structure_from relaxed the crystal itself. Its time sums all of its runs on this crystal, with any search of magnetic orders. A method with structure_from starts from that ground state, whose runs its time leaves out, and so does one with relaxed_again_from, which then relaxes the crystal by its own method. Runs on elements and free atoms, which many crystals share, are mostly left out too. Machines differ, so like runs' times can differ severalfold. K-points are counted before symmetry."], "notes_on_several_methods": [{"methods": ["LDA", "AM05", "BLYP", "PBE", "PBEsol", "revPBE", "RPBE", "BEEF-vdW", "optB86b-vdW", "optB88-vdW", "PBE+D3", "rev-vdW-DF2", "revPBE+D3", "rVV10", "vdW-DF-cx", "vdW-DF2", "vdW-DF3-opt2"], "note": "The ground state's runs didn't search the filling of the open d or f shell, so a state of lower energy, perhaps with a gap, may have been missed."}], "measured": [{"quantity": "magnetic order", "value": "ferromagnetic", "conditions": "at 4.2 K, from magnetisation curves, on a single crystal", "source": "Balaev et al., 2003"}, {"quantity": "net moment", "value": 1.81, "conditions": "from static magnetisation", "source": "quoted by Balaev et al., 2003"}], "calculated": {"the local density approximation": [{"method": "LDA", "program": "our DFT code", "values": {"magnetic order": "ferromagnetic", "net spin moment": 2.0}, "minus_measured": {"net spin moment": 0.19}, "volume_above_measured_percent": -5.0, "vCPU_hours": 1.1, "longest_run": "Our DFT code, LDA single point (20 atoms, 540 k-points, spin-polarised): 49 s on 16 vCPUs (Intel Xeon)"}], "GGAs": [{"method": "AM05", "program": "VASP 6.6.1", "values": {"magnetic order": "ferromagnetic", "net spin moment": 2.0}, "minus_measured": {"net spin moment": 0.19}, "volume_above_measured_percent": -1.5}, {"method": "BLYP", "program": "our DFT code", "values": {"magnetic order": "ferromagnetic", "net spin moment": 2.0}, "minus_measured": {"net spin moment": 0.19}, "volume_above_measured_percent": 4.9, "vCPU_hours": 1.1, "longest_run": "Our DFT code, BLYP single point (40 atoms, 400 k-points, spin-polarised): 53 s on 16 vCPUs (Intel Xeon)"}, {"method": "PBE", "program": "VASP 6.6.1", "values": {"magnetic order": "ferromagnetic", "net spin moment": 2.0}, "minus_measured": {"net spin moment": 0.19}, "volume_above_measured_percent": 1.8}, {"method": "PBE", "program": "our DFT code", "values": {"magnetic order": "ferromagnetic", "net spin moment": 2.0}, "minus_measured": {"net spin moment": 0.19}, "volume_above_measured_percent": 1.8, "vCPU_hours": 0.96, "longest_run": "Our DFT code, PBE single point (40 atoms, 400 k-points, spin-polarised): 32 s on 16 vCPUs (AMD EPYC)"}, {"method": "PBEsol", "program": "our DFT code", "values": {"magnetic order": "ferromagnetic", "net spin moment": 2.0}, "minus_measured": {"net spin moment": 0.19}, "volume_above_measured_percent": -1.9, "vCPU_hours": 0.77, "longest_run": "Our DFT code, PBEsol single point (40 atoms, 400 k-points, spin-polarised): 30 s on 16 vCPUs (AMD EPYC)"}, {"method": "PBEsol", "program": "VASP 6.6.1", "values": {"magnetic order": "ferromagnetic", "net spin moment": 2.0}, "minus_measured": {"net spin moment": 0.19}, "volume_above_measured_percent": -1.8}, {"method": "revPBE", "program": "our DFT code", "values": {"magnetic order": "ferromagnetic", "net spin moment": 2.0}, "minus_measured": {"net spin moment": 0.19}, "volume_above_measured_percent": 4.0, "vCPU_hours": 1.1, "longest_run": "Our DFT code, revPBE single point (40 atoms, 400 k-points, spin-polarised): 46 s on 16 vCPUs (AMD EPYC)"}, {"method": "RPBE", "program": "our DFT code", "values": {"magnetic order": "ferromagnetic", "net spin moment": 2.0}, "minus_measured": {"net spin moment": 0.19}, "volume_above_measured_percent": 4.9, "vCPU_hours": 1.0, "longest_run": "Our DFT code, RPBE single point (40 atoms, 400 k-points, spin-polarised): 64 s on 16 vCPUs (AMD EPYC)"}], "GGAs with dispersion forces": [{"method": "BEEF-vdW", "program": "VASP 6.6.1", "values": {"magnetic order": "ferromagnetic", "net spin moment": 2.0}, "minus_measured": {"net spin moment": 0.19}, "volume_above_measured_percent": 3.2}, {"method": "optB86b-vdW", "program": "VASP 6.6.1", "values": {"magnetic order": "ferromagnetic", "net spin moment": 2.0}, "minus_measured": {"net spin moment": 0.19}, "volume_above_measured_percent": -0.2}, {"method": "optB88-vdW", "program": "VASP 6.6.1", "values": {"magnetic order": "ferromagnetic", "net spin moment": 2.0}, "minus_measured": {"net spin moment": 0.19}, "volume_above_measured_percent": 0.7}, {"method": "PBE+D3", "program": "our DFT code", "values": {"magnetic order": "ferromagnetic", "net spin moment": 2.0}, "minus_measured": {"net spin moment": 0.19}, "volume_above_measured_percent": -0.1, "vCPU_hours": 1.2, "longest_run": "Our DFT code, PBE+D3 single point (40 atoms, 400 k-points, spin-polarised): 55 s on 16 vCPUs (AMD EPYC)"}, {"method": "rev-vdW-DF2", "program": "VASP 6.6.1", "values": {"magnetic order": "ferromagnetic", "net spin moment": 2.0}, "minus_measured": {"net spin moment": 0.19}, "volume_above_measured_percent": -0.1}, {"method": "revPBE+D3", "program": "our DFT code", "values": {"magnetic order": "ferromagnetic", "net spin moment": 2.0}, "minus_measured": {"net spin moment": 0.19}, "volume_above_measured_percent": 0.1, "vCPU_hours": 1.6, "longest_run": "Our DFT code, revPBE+D3 relaxation (10 atoms, 448 k-points, spin-polarised, 7 steps): 67 s on 16 vCPUs (Intel Xeon)"}, {"method": "rVV10", "program": "VASP 6.6.1", "values": {"magnetic order": "ferromagnetic", "net spin moment": 2.0}, "minus_measured": {"net spin moment": 0.19}, "volume_above_measured_percent": 2.5}, {"method": "vdW-DF-cx", "program": "VASP 6.6.1", "values": {"magnetic order": "ferromagnetic", "net spin moment": 2.0}, "minus_measured": {"net spin moment": 0.19}, "volume_above_measured_percent": -1.1}, {"method": "vdW-DF2", "program": "VASP 6.6.1", "values": {"magnetic order": "ferromagnetic", "net spin moment": 2.0}, "minus_measured": {"net spin moment": 0.19}, "volume_above_measured_percent": 6.5}, {"method": "vdW-DF3-opt2", "program": "VASP 6.6.1", "values": {"magnetic order": "ferromagnetic", "net spin moment": 2.0}, "minus_measured": {"net spin moment": 0.19}, "volume_above_measured_percent": -0.6}], "meta-GGAs": [{"method": "LAK", "program": "VASP 6.6.1", "values": {"magnetic order": "ferromagnetic", "net spin moment": 2.0}, "minus_measured": {"net spin moment": 0.19}, "volume_above_measured_percent": 2.5}, {"method": "MS2", "program": "VASP 6.6.1", "values": {"magnetic order": "ferromagnetic", "net spin moment": 2.0}, "minus_measured": {"net spin moment": 0.19}, "volume_above_measured_percent": 0.3}, {"method": "revTPSS", "program": "VASP 6.6.1", "values": {"magnetic order": "ferromagnetic", "net spin moment": 2.0}, "minus_measured": {"net spin moment": 0.19}, "volume_above_measured_percent": 0.5}, {"method": "r²SCAN", "program": "our DFT code", "values": {"magnetic order": "ferromagnetic", "net spin moment": 2.0}, "minus_measured": {"net spin moment": 0.19}, "volume_above_measured_percent": 0.1, "vCPU_hours": 0.66, "longest_run": "Our DFT code, r²SCAN single point (40 atoms, 128 k-points, spin-polarised): 23 s on 16 vCPUs (AMD EPYC)"}, {"method": "r²SCAN", "program": "VASP 6.6.1", "values": {"magnetic order": "ferromagnetic", "net spin moment": 2.0}, "minus_measured": {"net spin moment": 0.19}, "volume_above_measured_percent": 0.1}, {"method": "r²SCAN", "program": "ABINIT 10.8.3", "values": {"magnetic order": "ferromagnetic", "net spin moment": 2.0}, "minus_measured": {"net spin moment": 0.19}, "volume_above_measured_percent": 0.5}, {"method": "r²SCAN+D3", "program": "our DFT code", "values": {"magnetic order": "ferromagnetic", "net spin moment": 2.0}, "minus_measured": {"net spin moment": 0.19}, "volume_above_measured_percent": -0.8, "vCPU_hours": 0.93, "longest_run": "Our DFT code, r²SCAN+D3 relaxation (20 atoms, 256 k-points, spin-polarised, 5 steps): 65 s on 16 vCPUs (Intel Xeon)"}, {"method": "r²SCAN+D4", "program": "our DFT code", "values": {"magnetic order": "ferromagnetic", "net spin moment": 2.0}, "minus_measured": {"net spin moment": 0.19}, "volume_above_measured_percent": -0.6, "vCPU_hours": 0.73, "longest_run": "Our DFT code, r²SCAN+D4 single point (40 atoms, 64 k-points, spin-polarised, light settings): 31 s on 16 vCPUs (Intel Xeon)"}, {"method": "r²SCAN+rVV10", "program": "our DFT code", "values": {"magnetic order": "ferromagnetic", "net spin moment": 2.0}, "minus_measured": {"net spin moment": 0.19}, "volume_above_measured_percent": -0.7, "vCPU_hours": 0.81, "longest_run": "Our DFT code, r²SCAN+rVV10 single point (10 atoms, 8×8×8 k-mesh, spin-polarised): 28 s on 4 vCPUs (Intel Xeon)"}, {"method": "SCAN", "program": "VASP 6.6.1", "values": {"magnetic order": "ferromagnetic", "net spin moment": 2.0}, "minus_measured": {"net spin moment": 0.19}, "volume_above_measured_percent": -0.3}], "functionals with a Hubbard U": [{"method": "PBE+U", "program": "our DFT code", "values": {"magnetic order": "ferromagnetic", "net spin moment": 2.0}, "minus_measured": {"net spin moment": 0.19}, "volume_above_measured_percent": 3.6, "vCPU_hours": 0.54, "longest_run": "Our DFT code, PBE+U single point (40 atoms, 128 k-points, spin-polarised): 32 s on 16 vCPUs (Intel Xeon)"}, {"method": "r²SCAN+U", "program": "our DFT code", "values": {"magnetic order": "ferromagnetic", "net spin moment": 2.0}, "minus_measured": {"net spin moment": 0.19}, "volume_above_measured_percent": 0.6, "vCPU_hours": 0.67, "longest_run": "Our DFT code, r²SCAN+U single point (20 atoms, 256 k-points, spin-polarised): 92 s on 4 vCPUs (Intel Xeon Platinum 8375C)"}], "hybrid functionals": [{"method": "B3LYP", "program": "our DFT code", "values": {"magnetic order": "ferromagnetic", "net spin moment": 2.0}, "minus_measured": {"net spin moment": 0.19}, "volume_above_measured_percent": 2.5, "vCPU_hours": 2.8, "longest_run": "Our DFT code, B3LYP relaxation (20 atoms, 54 k-points, spin-polarised, 5 steps): 2.2 min on 16 vCPUs (Intel Xeon)"}, {"method": "HSE06", "program": "our DFT code", "values": {"magnetic order": "ferromagnetic", "net spin moment": 2.0}, "minus_measured": {"net spin moment": 0.19}, "volume_above_measured_percent": 0.0, "vCPU_hours": 4.2, "longest_run": "Our DFT code, HSE06 single point (20 atoms, 54 k-points, spin-polarised): 5.2 min on 16 vCPUs (Intel Xeon)"}, {"method": "HSE06+D3", "program": "our DFT code", "values": {"magnetic order": "ferromagnetic", "net spin moment": 2.0}, "minus_measured": {"net spin moment": 0.19}, "volume_above_measured_percent": -1.9, "vCPU_hours": 2.9, "longest_run": "Our DFT code, PBEsol+U search for the lowest filling of the orbitals (20 atoms, 18 k-points, spin-polarised, light settings): 2.0 min on 4 vCPUs (Intel Xeon)"}, {"method": "HSEsol", "program": "our DFT code", "values": {"magnetic order": "ferromagnetic", "net spin moment": 2.0}, "minus_measured": {"net spin moment": 0.19}, "volume_above_measured_percent": -2.5, "vCPU_hours": 9.4, "longest_run": "Our DFT code, HSEsol relaxation (20 atoms, 54 k-points, spin-polarised, 6 steps): 22 min on 16 vCPUs (Intel Xeon)"}, {"method": "PBE0", "program": "our DFT code", "values": {"magnetic order": "ferromagnetic", "net spin moment": 2.0}, "minus_measured": {"net spin moment": 0.19}, "volume_above_measured_percent": -0.1, "vCPU_hours": 3.8, "longest_run": "Our DFT code, PBE0 single point (20 atoms, 54 k-points, spin-polarised): 2.9 min on 16 vCPUs (AMD EPYC)"}, {"method": "r²SCAN0", "program": "our DFT code", "values": {"magnetic order": "ferromagnetic", "net spin moment": 2.0}, "minus_measured": {"net spin moment": 0.19}, "volume_above_measured_percent": -1.1, "vCPU_hours": 3.1, "longest_run": "Our DFT code, r²SCAN0 relaxation (20 atoms, 54 k-points, spin-polarised, 6 steps): 2.4 min on 16 vCPUs (Intel Xeon)"}, {"method": "r²SCANh", "program": "our DFT code", "values": {"magnetic order": "ferromagnetic", "net spin moment": 2.0}, "minus_measured": {"net spin moment": 0.19}, "volume_above_measured_percent": -0.4, "vCPU_hours": 3.1, "longest_run": "Our DFT code, r²SCANh single point (20 atoms, 54 k-points, spin-polarised): 3.0 min on 16 vCPUs (AMD EPYC)"}]}, "without_a_value": [{"methods": ["r²SCAN-L in VASP"], "why": "Our set-up doesn't run it."}, {"methods": ["OFR2 in VASP"], "why": "Our set-up doesn't run it."}]}